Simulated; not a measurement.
{"formula": "RhSb3", "space_group": "Im-3", "property": "cell", "units": {"volume": "Å³ per atom", "a": "Å"}, "notes": ["The measured volume is a single paper's, mostly at room temperature, and other papers' can differ from it by 1 or 2%.", "A calculated cell leaves out zero-point and thermal expansion, unless its method names them.", "The starting structure is a measured one from the Crystallography Open Database, with 16 atoms in the primitive cell.", "A method without structure_from relaxed the crystal itself. Its time sums all of its runs on this crystal, with any search of magnetic orders. A method with structure_from starts from that ground state, whose runs its time leaves out, and so does one with relaxed_again_from, which then relaxes the crystal by its own method. Runs on elements and free atoms, which many crystals share, are mostly left out too. Machines differ, so like runs' times can differ severalfold. K-points are counted before symmetry."], "measured": [{"quantity": "volume", "value": 24.59, "conditions": "at an unlisted temperature", "source": "Acta Chemica Scandinavica A 28, 99, 1974; COD 9015265"}, {"quantity": "a", "value": 9.232, "conditions": "at an unlisted temperature", "source": "Acta Chemica Scandinavica A 28, 99, 1974; COD 9015265"}], "calculated": {"the local density approximation": [{"method": "LDA", "program": "our DFT code", "values": {"volume": 24.21, "a": 9.184}, "minus_measured": {"volume": -0.38, "a": -0.048}, "volume_above_measured_percent": -1.5, "vCPU_hours": 0.35, "longest_run": "Our DFT code, LDA single point with band energies (16 atoms, 5×5×5 k-mesh, bands at 43 k-points): 59 s on 4 vCPUs (Intel Xeon)"}], "GGAs": [{"method": "AM05", "program": "VASP 6.6.1", "values": {"volume": 24.66, "a": 9.241}, "minus_measured": {"volume": 0.07, "a": 0.009}, "volume_above_measured_percent": 0.3}, {"method": "BLYP", "program": "our DFT code", "values": {"volume": 27.44, "a": 9.576}, "minus_measured": {"volume": 2.85, "a": 0.344}, "volume_above_measured_percent": 11.6, "vCPU_hours": 0.47, "longest_run": "Our DFT code, BLYP single point with band energies (16 atoms, 5×5×5 k-mesh, bands at 35 k-points): 54 s on 4 vCPUs (Intel Xeon)"}, {"method": "PBE", "program": "VASP 6.6.1", "values": {"volume": 25.76, "a": 9.376}, "minus_measured": {"volume": 1.17, "a": 0.144}, "volume_above_measured_percent": 4.8}, {"method": "PBE", "program": "our DFT code", "values": {"volume": 25.74, "a": 9.374}, "minus_measured": {"volume": 1.15, "a": 0.142}, "volume_above_measured_percent": 4.7, "vCPU_hours": 0.32, "longest_run": "Our DFT code, PBE single point with band energies (16 atoms, 5×5×5 k-mesh, bands at 133 k-points): 31 s on 16 vCPUs (Intel Xeon)"}, {"method": "PBEsol", "program": "our DFT code", "values": {"volume": 24.71, "a": 9.247}, "minus_measured": {"volume": 0.12, "a": 0.015}, "volume_above_measured_percent": 0.5, "vCPU_hours": 0.28, "longest_run": "Our DFT code, PBEsol single point with band energies (16 atoms, 5×5×5 k-mesh, bands at 35 k-points): 55 s on 4 vCPUs (Intel Xeon)"}, {"method": "PBEsol", "program": "VASP 6.6.1", "values": {"volume": 24.73, "a": 9.25}, "minus_measured": {"volume": 0.14, "a": 0.018}, "volume_above_measured_percent": 0.6}, {"method": "revPBE", "program": "our DFT code", "values": {"volume": 26.13, "a": 9.421}, "minus_measured": {"volume": 1.54, "a": 0.189}, "volume_above_measured_percent": 6.3, "vCPU_hours": 0.4, "longest_run": "Our DFT code, revPBE single point with band energies (16 atoms, 5×5×5 k-mesh, bands at 35 k-points): 41 s on 4 vCPUs (Intel Xeon)"}, {"method": "RPBE", "program": "our DFT code", "values": {"volume": 26.29, "a": 9.44}, "minus_measured": {"volume": 1.7, "a": 0.208}, "volume_above_measured_percent": 6.9, "vCPU_hours": 0.44, "longest_run": "Our DFT code, RPBE relaxation (16 atoms, 5×5×5 k-mesh, 6 steps): 39 s on 16 vCPUs (Intel Xeon)"}, {"method": "PBEsol, at 300 K with vibrations, on the crystal relaxed again in that", "program": "Our DFT code; the learned potential PET-OMAD; the learned potential PET-MAD; the learned potential PET-OMat", "relaxed_again_from": "r²SCAN", "calculation": "quasi-harmonic phonons", "notes": ["Learned potentials only chose its wavevectors and screened its stability."], "values": {"volume": 24.89}, "details": {"volume": "and 24.71 without them"}, "minus_measured": {"volume": 0.3}, "vCPU_hours": 2.2, "longest_run": "Our DFT code, PBEsol single point (32 atoms, 36 k-points): 2.1 min on 16 vCPUs (Intel Xeon)"}], "GGAs with dispersion forces": [{"method": "BEEF-vdW", "program": "VASP 6.6.1", "values": {"volume": 26.36, "a": 9.449}, "minus_measured": {"volume": 1.77, "a": 0.217}, "volume_above_measured_percent": 7.2}, {"method": "optB86b-vdW", "program": "VASP 6.6.1", "values": {"volume": 25.32, "a": 9.322}, "minus_measured": {"volume": 0.73, "a": 0.09}, "volume_above_measured_percent": 3.0}, {"method": "optB88-vdW", "program": "VASP 6.6.1", "values": {"volume": 25.86, "a": 9.389}, "minus_measured": {"volume": 1.27, "a": 0.157}, "volume_above_measured_percent": 5.2}, {"method": "PBE+D3", "program": "our DFT code", "values": {"volume": 24.86, "a": 9.266}, "minus_measured": {"volume": 0.27, "a": 0.034}, "volume_above_measured_percent": 1.1, "vCPU_hours": 0.24, "longest_run": "Our DFT code, PBE+D3 single point with band energies (16 atoms, 5×5×5 k-mesh, bands at 35 k-points): 27 s on 4 vCPUs (AMD EPYC)"}, {"method": "rev-vdW-DF2", "program": "VASP 6.6.1", "values": {"volume": 25.44, "a": 9.337}, "minus_measured": {"volume": 0.85, "a": 0.105}, "volume_above_measured_percent": 3.5}, {"method": "revPBE+D3", "program": "our DFT code", "values": {"volume": 24.45, "a": 9.215}, "minus_measured": {"volume": -0.14, "a": -0.017}, "volume_above_measured_percent": -0.5, "vCPU_hours": 0.34, "longest_run": "Our DFT code, revPBE+D3 single point (16 atoms, 256 k-points): 28 s on 4 vCPUs (Intel Xeon)"}, {"method": "rVV10", "program": "VASP 6.6.1", "values": {"volume": 26.62, "a": 9.479}, "minus_measured": {"volume": 2.03, "a": 0.247}, "volume_above_measured_percent": 8.3}, {"method": "vdW-DF-cx", "program": "VASP 6.6.1", "values": {"volume": 24.93, "a": 9.275}, "minus_measured": {"volume": 0.34, "a": 0.043}, "volume_above_measured_percent": 1.4}, {"method": "vdW-DF2", "program": "VASP 6.6.1", "values": {"volume": 28.61, "a": 9.71}, "minus_measured": {"volume": 4.02, "a": 0.478}, "volume_above_measured_percent": 16.3}, {"method": "vdW-DF3-opt2", "program": "VASP 6.6.1", "values": {"volume": 25.35, "a": 9.327}, "minus_measured": {"volume": 0.76, "a": 0.095}, "volume_above_measured_percent": 3.1}], "meta-GGAs": [{"method": "LAK", "program": "VASP 6.6.1", "values": {"volume": 26.78, "a": 9.498}, "minus_measured": {"volume": 2.19, "a": 0.266}, "volume_above_measured_percent": 8.9}, {"method": "MS2", "program": "VASP 6.6.1", "values": {"volume": 24.9, "a": 9.27}, "minus_measured": {"volume": 0.31, "a": 0.038}, "volume_above_measured_percent": 1.2}, {"method": "OFR2", "program": "VASP 6.6.1", "values": {"volume": 24.75, "a": 9.252}, "minus_measured": {"volume": 0.16, "a": 0.02}, "volume_above_measured_percent": 0.6}, {"method": "revTPSS", "program": "VASP 6.6.1", "values": {"volume": 24.8, "a": 9.258}, "minus_measured": {"volume": 0.21, "a": 0.026}, "volume_above_measured_percent": 0.9}, {"method": "r²SCAN", "program": "our DFT code", "values": {"volume": 25.23, "a": 9.312}, "minus_measured": {"volume": 0.64, "a": 0.08}, "volume_above_measured_percent": 2.6, "vCPU_hours": 0.39, "longest_run": "Our DFT code, r²SCAN single point (16 atoms, 3×3×3 k-mesh, spin-polarised): 51 s on 4 vCPUs (Intel Xeon)"}, {"method": "r²SCAN", "program": "VASP 6.6.1", "values": {"volume": 25.26, "a": 9.316}, "minus_measured": {"volume": 0.67, "a": 0.084}, "volume_above_measured_percent": 2.7}, {"method": "r²SCAN", "program": "ABINIT 10.8.3", "values": {"volume": 25.25, "a": 9.314}, "minus_measured": {"volume": 0.66, "a": 0.082}, "volume_above_measured_percent": 2.7}, {"method": "r²SCAN+D3", "program": "our DFT code", "values": {"volume": 24.83, "a": 9.262}, "minus_measured": {"volume": 0.24, "a": 0.03}, "volume_above_measured_percent": 1.0, "vCPU_hours": 0.33, "longest_run": "Our DFT code, r²SCAN+D3 single point (16 atoms, 3×3×3 k-mesh, spin-polarised): 41 s on 4 vCPUs (Intel Xeon)"}, {"method": "r²SCAN+D4", "program": "our DFT code", "values": {"volume": 24.94, "a": 9.276}, "minus_measured": {"volume": 0.35, "a": 0.044}, "volume_above_measured_percent": 1.4, "vCPU_hours": 0.48, "longest_run": "Our DFT code, r²SCAN+D4 single point (16 atoms, 3×3×3 k-mesh, spin-polarised): 43 s on 4 vCPUs (Intel Xeon)"}, {"method": "r²SCAN+rVV10", "program": "our DFT code", "values": {"volume": 24.94, "a": 9.276}, "minus_measured": {"volume": 0.35, "a": 0.044}, "volume_above_measured_percent": 1.4, "vCPU_hours": 0.66, "longest_run": "Our DFT code, r²SCAN+rVV10 relaxation (16 atoms, 5×5×5 k-mesh, 5 steps): 42 s on 16 vCPUs (Intel Xeon)"}, {"method": "r²SCAN-L", "program": "VASP 6.6.1", "values": {"volume": 25.71, "a": 9.37}, "minus_measured": {"volume": 1.12, "a": 0.138}, "volume_above_measured_percent": 4.6}, {"method": "SCAN", "program": "VASP 6.6.1", "values": {"volume": 24.77, "a": 9.255}, "minus_measured": {"volume": 0.18, "a": 0.023}, "volume_above_measured_percent": 0.7}, {"method": "r²SCAN, at 300 K with vibrations", "program": "Our DFT code; the learned potential PET-OMAD; the learned potential PET-MAD; the learned potential PET-OMat", "structure_from": "r²SCAN", "calculation": "quasi-harmonic phonons", "notes": ["Learned potentials only chose its wavevectors and screened its stability."], "values": {"volume": 25.41}, "details": {"volume": "and 25.23 without them"}, "minus_measured": {"volume": 0.82}, "vCPU_hours": 3.0, "longest_run": "Our DFT code, r²SCAN single point (32 atoms, 36 k-points): 3.0 min on 16 vCPUs (Intel Xeon)"}], "hybrid functionals": [{"method": "B3LYP", "program": "our DFT code", "values": {"volume": 26.19, "a": 9.429}, "minus_measured": {"volume": 1.6, "a": 0.197}, "volume_above_measured_percent": 6.5, "vCPU_hours": 2.6, "longest_run": "Our DFT code, B3LYP relaxation (16 atoms, 3×3×3 k-mesh, 6 steps): 6.4 min on 16 vCPUs (Intel Xeon)"}, {"method": "HSE06", "program": "our DFT code", "values": {"volume": 24.74, "a": 9.25}, "minus_measured": {"volume": 0.15, "a": 0.018}, "volume_above_measured_percent": 0.6, "vCPU_hours": 4.9, "longest_run": "Our DFT code, HSE06 single point with band energies (16 atoms, 32 k-points, bands at 2 k-points): 3.0 min on 16 vCPUs (Intel Xeon)"}, {"method": "HSE06", "program": "VASP 6.6.1", "values": {"volume": 24.84, "a": 9.263}, "minus_measured": {"volume": 0.25, "a": 0.031}, "volume_above_measured_percent": 1.0}, {"method": "HSE06+D3", "program": "our DFT code", "values": {"volume": 23.71, "a": 9.121}, "minus_measured": {"volume": -0.88, "a": -0.111}, "volume_above_measured_percent": -3.6, "vCPU_hours": 4.1, "longest_run": "Our DFT code, HSE06+D3 relaxation (16 atoms, 3×3×3 k-mesh, 6 steps): 2.8 min on 16 vCPUs (AMD EPYC)"}, {"method": "HSEsol", "program": "our DFT code", "values": {"volume": 24.17, "a": 9.179}, "minus_measured": {"volume": -0.42, "a": -0.053}, "volume_above_measured_percent": -1.7, "vCPU_hours": 4.1, "longest_run": "Our DFT code, HSEsol single point with band energies (16 atoms, 4×4×4 k-mesh, bands at 2 k-points): 3.9 min on 16 vCPUs (Intel Xeon)"}, {"method": "PBE0", "program": "our DFT code", "values": {"volume": 24.71, "a": 9.247}, "minus_measured": {"volume": 0.12, "a": 0.015}, "volume_above_measured_percent": 0.5, "vCPU_hours": 2.9, "longest_run": "Our DFT code, PBE0 single point (16 atoms, 3×3×3 k-mesh, spin-polarised): 3.2 min on 16 vCPUs (Intel Xeon)"}, {"method": "r²SCAN0", "program": "our DFT code", "values": {"volume": 24.49, "a": 9.22}, "minus_measured": {"volume": -0.1, "a": -0.012}, "volume_above_measured_percent": -0.4, "vCPU_hours": 3.1, "longest_run": "Our DFT code, r²SCAN0 single point (16 atoms, 3×3×3 k-mesh, spin-polarised): 4.1 min on 16 vCPUs (Intel Xeon)"}, {"method": "r²SCANh", "program": "our DFT code", "values": {"volume": 24.91, "a": 9.272}, "minus_measured": {"volume": 0.32, "a": 0.04}, "volume_above_measured_percent": 1.3, "vCPU_hours": 2.6, "longest_run": "Our DFT code, r²SCANh single point (16 atoms, 3×3×3 k-mesh, spin-polarised): 2.1 min on 16 vCPUs (Intel Xeon)"}]}, "without_a_value": [{"methods": ["AFQMC on the volume, on r²SCAN in our DFT code"], "why": "Our set-up doesn't run it: As it's set up here, AFQMC walks closed shells at one k-point, so it takes only an insulator without moments, and this crystal isn't one."}]}